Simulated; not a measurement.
{"formula": "Ti5Ge3", "space_group": "P6_3/mcm", "property": "cell", "units": {"volume": "Å³ per atom", "a": "Å", "c": "Å"}, "notes": ["The measured volume is a single paper's, mostly at room temperature, and other papers' can differ from it by 1 or 2%.", "A calculated cell leaves out zero-point and thermal expansion, unless its method names them.", "The starting structure is a measured one from the Crystallography Open Database, with 16 atoms in the primitive cell.", "Each ground state has the lowest of a few collinear magnetic orders, which needn't be the real crystal's.", "A method without structure_from relaxed the crystal itself. Its time sums all of its runs on this crystal, with any search of magnetic orders. A method with structure_from starts from that ground state, whose runs its time leaves out, and so does one with relaxed_again_from, which then relaxes the crystal by its own method. Runs on elements and free atoms, which many crystals share, are mostly left out too. Machines differ, so like runs' times can differ severalfold. K-points are counted before symmetry."], "measured": [{"quantity": "volume", "value": 16.06, "conditions": "at an unlisted temperature", "source": "Journal of Metals 3, 772, 1951; COD 1539020"}, {"quantity": "a", "value": 7.537, "conditions": "at an unlisted temperature", "source": "Journal of Metals 3, 772, 1951; COD 1539020"}, {"quantity": "c", "value": 5.223, "conditions": "at an unlisted temperature", "source": "Journal of Metals 3, 772, 1951; COD 1539020"}], "calculated": {"learned potentials": [{"method": "MACE-MPA-0 (a learned potential that was trained on PBE), at its own relaxed structure and not DFT's", "program": "UPET 0.3.1; MACE 0.3.16; ASE 3.30", "calculation": "a look by learned potentials", "values": {"volume": 16.25}, "minus_measured": {"volume": 0.19}, "vCPU_hours": 0.38, "longest_run": "The learned potentials MACE-MPA-0, PET-MAD, PET-OMat and PET-OMATPES, relaxation in each (36 atoms): 55 s on 4 vCPUs (AMD EPYC)", "time_is_shared_with": ["PET-MAD", "PET-OMATPES", "PET-OMat"]}, {"method": "PET-MAD (a learned potential that was trained on r²SCAN), at its own relaxed structure and not DFT's", "program": "UPET 0.3.1; MACE 0.3.16; ASE 3.30", "calculation": "a look by learned potentials", "values": {"volume": 16.08}, "minus_measured": {"volume": 0.02}, "vCPU_hours": 0.38, "longest_run": "The learned potentials MACE-MPA-0, PET-MAD, PET-OMat and PET-OMATPES, relaxation in each (36 atoms): 55 s on 4 vCPUs (AMD EPYC)", "time_is_shared_with": ["PET-OMATPES", "PET-OMat", "MACE-MPA-0"]}, {"method": "PET-OMat (a learned potential that was trained on PBE), at its own relaxed structure and not DFT's", "program": "UPET 0.3.1; MACE 0.3.16; ASE 3.30", "calculation": "a look by learned potentials", "values": {"volume": 16.23}, "minus_measured": {"volume": 0.17}, "vCPU_hours": 0.38, "longest_run": "The learned potentials MACE-MPA-0, PET-MAD, PET-OMat and PET-OMATPES, relaxation in each (36 atoms): 55 s on 4 vCPUs (AMD EPYC)", "time_is_shared_with": ["PET-MAD", "PET-OMATPES", "MACE-MPA-0"]}, {"method": "PET-OMATPES (a learned potential that was trained on r²SCAN), at its own relaxed structure and not DFT's", "program": "UPET 0.3.1; MACE 0.3.16; ASE 3.30", "calculation": "a look by learned potentials", "values": {"volume": 16.06}, "minus_measured": {"volume": 0.0}, "vCPU_hours": 0.38, "longest_run": "The learned potentials MACE-MPA-0, PET-MAD, PET-OMat and PET-OMATPES, relaxation in each (36 atoms): 55 s on 4 vCPUs (AMD EPYC)", "time_is_shared_with": ["PET-MAD", "PET-OMat", "MACE-MPA-0"]}], "the local density approximation": [{"method": "LDA", "program": "our DFT code", "values": {"volume": 15.22, "a": 7.431, "c": 5.091}, "minus_measured": {"volume": -0.84, "a": -0.106, "c": -0.132}, "volume_above_measured_percent": -5.2, "magnetic_order": "none", "vCPU_hours": 0.11, "longest_run": "Our DFT code, LDA relaxation (16 atoms, 175 k-points, 5 steps): 25 s on 4 vCPUs (AMD EPYC)"}], "GGAs": [{"method": "AM05", "program": "VASP 6.6.1", "values": {"volume": 15.62, "a": 7.494, "c": 5.139}, "minus_measured": {"volume": -0.44, "a": -0.043, "c": -0.084}, "volume_above_measured_percent": -2.7, "magnetic_order": "none"}, {"method": "BLYP", "program": "our DFT code", "values": {"volume": 16.9, "a": 7.677, "c": 5.297}, "minus_measured": {"volume": 0.84, "a": 0.14, "c": 0.074}, "volume_above_measured_percent": 5.2, "magnetic_order": "none", "vCPU_hours": 0.71, "longest_run": "Our DFT code, BLYP single point (16 atoms, 175 k-points, spin-polarised, light settings): 75 s on 4 vCPUs (Intel Xeon)"}, {"method": "PBE", "program": "VASP 6.6.1", "values": {"volume": 16.24, "a": 7.585, "c": 5.215}, "minus_measured": {"volume": 0.18, "a": 0.048, "c": -0.008}, "volume_above_measured_percent": 1.1, "magnetic_order": "none"}, {"method": "PBE", "program": "our DFT code", "values": {"volume": 16.24, "a": 7.584, "c": 5.217}, "minus_measured": {"volume": 0.18, "a": 0.047, "c": -0.006}, "volume_above_measured_percent": 1.1, "magnetic_order": "none", "vCPU_hours": 0.37, "longest_run": "Our DFT code, PBE single point (16 atoms, 175 k-points, spin-polarised, light settings): 45 s on 4 vCPUs (AMD EPYC)"}, {"method": "PBEsol", "program": "our DFT code", "values": {"volume": 15.66, "a": 7.499, "c": 5.146}, "minus_measured": {"volume": -0.4, "a": -0.038, "c": -0.077}, "volume_above_measured_percent": -2.5, "magnetic_order": "none", "vCPU_hours": 0.28, "longest_run": "Our DFT code, PBEsol single point (16 atoms, 490 k-points): 72 s on 4 vCPUs (Intel Xeon)"}, {"method": "PBEsol", "program": "VASP 6.6.1", "values": {"volume": 15.66, "a": 7.499, "c": 5.145}, "minus_measured": {"volume": -0.4, "a": -0.038, "c": -0.078}, "volume_above_measured_percent": -2.5, "magnetic_order": "none"}, {"method": "revPBE", "program": "our DFT code", "values": {"volume": 16.52, "a": 7.625, "c": 5.25}, "minus_measured": {"volume": 0.46, "a": 0.088, "c": 0.027}, "volume_above_measured_percent": 2.9, "magnetic_order": "none", "vCPU_hours": 0.53, "longest_run": "Our DFT code, revPBE single point (16 atoms, 175 k-points, spin-polarised, light settings): 45 s on 4 vCPUs (AMD EPYC)"}, {"method": "RPBE", "program": "our DFT code", "values": {"volume": 16.63, "a": 7.641, "c": 5.262}, "minus_measured": {"volume": 0.57, "a": 0.104, "c": 0.039}, "volume_above_measured_percent": 3.6, "magnetic_order": "none", "vCPU_hours": 0.43, "longest_run": "Our DFT code, RPBE single point (16 atoms, 175 k-points, spin-polarised, light settings): 29 s on 4 vCPUs (AMD EPYC)"}], "GGAs with dispersion forces": [{"method": "BEEF-vdW", "program": "VASP 6.6.1", "values": {"volume": 16.23, "a": 7.586, "c": 5.21}, "minus_measured": {"volume": 0.17, "a": 0.049, "c": -0.013}, "volume_above_measured_percent": 1.1, "magnetic_order": "none"}, {"method": "optB86b-vdW", "program": "VASP 6.6.1", "values": {"volume": 15.89, "a": 7.534, "c": 5.172}, "minus_measured": {"volume": -0.17, "a": -0.003, "c": -0.051}, "volume_above_measured_percent": -1.1, "magnetic_order": "none"}, {"method": "optB88-vdW", "program": "VASP 6.6.1", "values": {"volume": 16.12, "a": 7.566, "c": 5.202}, "minus_measured": {"volume": 0.06, "a": 0.029, "c": -0.021}, "volume_above_measured_percent": 0.4, "magnetic_order": "none"}, {"method": "PBE+D3", "program": "our DFT code", "values": {"volume": 15.55, "a": 7.485, "c": 5.128}, "minus_measured": {"volume": -0.51, "a": -0.052, "c": -0.095}, "volume_above_measured_percent": -3.2, "magnetic_order": "none", "vCPU_hours": 0.12, "longest_run": "Our DFT code, PBE+D3 relaxation (16 atoms, 175 k-points, 6 steps): 22 s on 4 vCPUs (AMD EPYC)"}, {"method": "rev-vdW-DF2", "program": "VASP 6.6.1", "values": {"volume": 15.93, "a": 7.54, "c": 5.178}, "minus_measured": {"volume": -0.13, "a": 0.003, "c": -0.045}, "volume_above_measured_percent": -0.8, "magnetic_order": "none"}, {"method": "revPBE+D3", "program": "our DFT code", "values": {"volume": 15.21, "a": 7.436, "c": 5.083}, "minus_measured": {"volume": -0.85, "a": -0.101, "c": -0.14}, "volume_above_measured_percent": -5.3, "magnetic_order": "none", "vCPU_hours": 0.27, "longest_run": "Our DFT code, revPBE+D3 single point (16 atoms, 490 k-points): 72 s on 4 vCPUs (Intel Xeon)"}, {"method": "rVV10", "program": "VASP 6.6.1", "values": {"volume": 16.39, "a": 7.609, "c": 5.229}, "minus_measured": {"volume": 0.33, "a": 0.072, "c": 0.006}, "volume_above_measured_percent": 2.0, "magnetic_order": "none"}, {"method": "vdW-DF-cx", "program": "VASP 6.6.1", "values": {"volume": 15.72, "a": 7.509, "c": 5.152}, "minus_measured": {"volume": -0.34, "a": -0.028, "c": -0.071}, "volume_above_measured_percent": -2.1, "magnetic_order": "none"}, {"method": "vdW-DF2", "program": "VASP 6.6.1", "values": {"volume": 17.16, "a": 7.716, "c": 5.326}, "minus_measured": {"volume": 1.1, "a": 0.179, "c": 0.103}, "volume_above_measured_percent": 6.9, "magnetic_order": "none"}, {"method": "vdW-DF3-opt2", "program": "VASP 6.6.1", "values": {"volume": 15.88, "a": 7.532, "c": 5.171}, "minus_measured": {"volume": -0.18, "a": -0.005, "c": -0.052}, "volume_above_measured_percent": -1.1, "magnetic_order": "none"}], "meta-GGAs": [{"method": "LAK", "program": "VASP 6.6.1", "values": {"volume": 16.44, "a": 7.609, "c": 5.245}, "minus_measured": {"volume": 0.38, "a": 0.072, "c": 0.022}, "volume_above_measured_percent": 2.4, "magnetic_order": "none"}, {"method": "MS2", "program": "VASP 6.6.1", "values": {"volume": 15.78, "a": 7.513, "c": 5.167}, "minus_measured": {"volume": -0.28, "a": -0.024, "c": -0.056}, "volume_above_measured_percent": -1.7, "magnetic_order": "none"}, {"method": "OFR2", "program": "VASP 6.6.1", "values": {"volume": 15.77, "a": 7.51, "c": 5.165}, "minus_measured": {"volume": -0.29, "a": -0.027, "c": -0.058}, "volume_above_measured_percent": -1.8, "magnetic_order": "none"}, {"method": "revTPSS", "program": "VASP 6.6.1", "values": {"volume": 15.73, "a": 7.509, "c": 5.154}, "minus_measured": {"volume": -0.33, "a": -0.028, "c": -0.069}, "volume_above_measured_percent": -2.1, "magnetic_order": "none"}, {"method": "r²SCAN", "program": "our DFT code", "values": {"volume": 16.02, "a": 7.55, "c": 5.194}, "minus_measured": {"volume": -0.04, "a": 0.013, "c": -0.029}, "volume_above_measured_percent": -0.2, "magnetic_order": "none", "vCPU_hours": 0.75, "longest_run": "Our DFT code, r²SCAN single point (32 atoms, 100 k-points, spin-polarised, light settings): 50 s on 16 vCPUs (AMD EPYC)"}, {"method": "r²SCAN", "program": "VASP 6.6.1", "values": {"volume": 16.02, "a": 7.55, "c": 5.194}, "minus_measured": {"volume": -0.04, "a": 0.013, "c": -0.029}, "volume_above_measured_percent": -0.2, "magnetic_order": "none"}, {"method": "r²SCAN", "program": "ABINIT 10.8.3", "values": {"volume": 16.13, "a": 7.566, "c": 5.207}, "minus_measured": {"volume": 0.07, "a": 0.029, "c": -0.016}, "volume_above_measured_percent": 0.5, "magnetic_order": "none"}, {"method": "r²SCAN+D3", "program": "our DFT code", "values": {"volume": 15.72, "a": 7.505, "c": 5.155}, "minus_measured": {"volume": -0.34, "a": -0.032, "c": -0.068}, "volume_above_measured_percent": -2.1, "magnetic_order": "none", "vCPU_hours": 1.0, "longest_run": "Our DFT code, r²SCAN+D3 single point (32 atoms, 100 k-points, spin-polarised, light settings): 68 s on 16 vCPUs (Intel Xeon)"}, {"method": "r²SCAN+D4", "program": "our DFT code", "values": {"volume": 15.92, "a": 7.534, "c": 5.18}, "minus_measured": {"volume": -0.14, "a": -0.003, "c": -0.043}, "volume_above_measured_percent": -0.9, "magnetic_order": "none", "vCPU_hours": 0.82, "longest_run": "Our DFT code, r²SCAN+D4 single point (16 atoms, 175 k-points, spin-polarised, light settings): 66 s on 4 vCPUs (Intel Xeon)"}, {"method": "r²SCAN+rVV10", "program": "our DFT code", "values": {"volume": 15.89, "a": 7.531, "c": 5.177}, "minus_measured": {"volume": -0.17, "a": -0.006, "c": -0.046}, "volume_above_measured_percent": -1.0, "magnetic_order": "none", "vCPU_hours": 0.96, "longest_run": "Our DFT code, r²SCAN+rVV10 single point (32 atoms, 100 k-points, spin-polarised, light settings): 64 s on 16 vCPUs (Intel Xeon)"}, {"method": "r²SCAN-L", "program": "VASP 6.6.1", "values": {"volume": 16.04, "a": 7.55, "c": 5.2}, "minus_measured": {"volume": -0.02, "a": 0.013, "c": -0.023}, "volume_above_measured_percent": -0.1, "magnetic_order": "none"}, {"method": "SCAN", "program": "VASP 6.6.1", "values": {"volume": 15.84, "a": 7.522, "c": 5.171}, "minus_measured": {"volume": -0.22, "a": -0.015, "c": -0.052}, "volume_above_measured_percent": -1.4, "magnetic_order": "none"}], "hybrid functionals": [{"method": "B3LYP", "program": "our DFT code", "values": {"volume": 16.3, "a": 7.584, "c": 5.237}, "minus_measured": {"volume": 0.24, "a": 0.047, "c": 0.014}, "volume_above_measured_percent": 1.5, "magnetic_order": "none", "vCPU_hours": 8.1, "longest_run": "Our DFT code, B3LYP relaxation (16 atoms, 80 k-points, 4 steps): 9.2 min on 16 vCPUs (Intel Xeon)"}, {"method": "HSE06", "program": "our DFT code", "values": {"volume": 15.83, "a": 7.516, "c": 5.176}, "minus_measured": {"volume": -0.23, "a": -0.021, "c": -0.047}, "volume_above_measured_percent": -1.5, "magnetic_order": "none", "vCPU_hours": 4.2, "longest_run": "Our DFT code, HSE06 relaxation (16 atoms, 80 k-points, 4 steps): 3.1 min on 16 vCPUs (AMD EPYC)"}, {"method": "HSE06", "program": "VASP 6.6.1", "values": {"volume": 15.89, "a": 7.524, "c": 5.185}, "minus_measured": {"volume": -0.17, "a": -0.013, "c": -0.038}, "volume_above_measured_percent": -1.1, "magnetic_order": "ferromagnetic"}, {"method": "HSE06+D3", "program": "our DFT code", "values": {"volume": 15.0, "a": 7.394, "c": 5.069}, "minus_measured": {"volume": -1.06, "a": -0.143, "c": -0.154}, "volume_above_measured_percent": -6.6, "magnetic_order": "none", "vCPU_hours": 6.0, "longest_run": "Our DFT code, HSE06+D3 relaxation (16 atoms, 80 k-points, 6 steps): 8.7 min on 16 vCPUs (Intel Xeon)"}, {"method": "HSEsol", "program": "our DFT code", "values": {"volume": 15.44, "a": 7.458, "c": 5.129}, "minus_measured": {"volume": -0.62, "a": -0.079, "c": -0.094}, "volume_above_measured_percent": -3.8, "magnetic_order": "none", "vCPU_hours": 3.9, "longest_run": "Our DFT code, HSEsol relaxation (16 atoms, 80 k-points, 5 steps): 3.7 min on 16 vCPUs (AMD EPYC)"}, {"method": "PBE0", "program": "our DFT code", "values": {"volume": 15.78, "a": 7.509, "c": 5.17}, "minus_measured": {"volume": -0.28, "a": -0.028, "c": -0.053}, "volume_above_measured_percent": -1.7, "magnetic_order": "none", "vCPU_hours": 9.3, "longest_run": "Our DFT code, PBE0 relaxation (16 atoms, 80 k-points, 4 steps): 11 min on 16 vCPUs (AMD EPYC)"}, {"method": "r²SCAN0", "program": "our DFT code", "values": {"volume": 15.78, "a": 7.498, "c": 5.187}, "minus_measured": {"volume": -0.28, "a": -0.039, "c": -0.036}, "volume_above_measured_percent": -1.7, "magnetic_order": "ferromagnetic", "vCPU_hours": 21, "longest_run": "Our DFT code, r²SCAN0 relaxation (16 atoms, 80 k-points, spin-polarised, 5 steps): 20 min on 32 vCPUs (Intel Xeon)"}, {"method": "r²SCANh", "program": "our DFT code", "values": {"volume": 15.87, "a": 7.524, "c": 5.181}, "minus_measured": {"volume": -0.19, "a": -0.013, "c": -0.042}, "volume_above_measured_percent": -1.2, "magnetic_order": "none", "vCPU_hours": 5.5, "longest_run": "Our DFT code, r²SCANh relaxation (16 atoms, 80 k-points, 4 steps): 6.4 min on 16 vCPUs (Intel Xeon)"}]}}